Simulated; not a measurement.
{"formula": "ZnTe", "space_group": "F-43m", "property": "thermal conductivity of the lattice", "units": {"thermal conductivity of the lattice": "W/(m K)"}, "notes": ["Defects scatter too, so a real sample's value tends to lie below a perfect crystal's.", "The starting structure is a measured one from the Crystallography Open Database, with 2 atoms in the primitive cell.", "A method without structure_from relaxed the crystal itself. Its time sums all of its runs on this crystal, with any search of magnetic orders. A method with structure_from starts from that ground state, whose runs its time leaves out, and so does one with relaxed_again_from, which then relaxes the crystal by its own method. Runs on elements and free atoms, which many crystals share, are mostly left out too. Machines differ, so like runs' times can differ severalfold. K-points are counted before symmetry."], "measured": [{"quantity": "thermal conductivity of the lattice", "value": 18, "conditions": "at 300 K", "source": "quoted by Toher et al., arXiv:1407.7789, 2014"}], "calculated": {"other methods": [{"method": "Slack's formula on r²SCAN's elastic constants, at 300 K", "program": "dft", "structure_from": "r²SCAN", "calculation": "Christoffel's equation for sound", "notes": ["This is Slack's formula, with a Grüneisen parameter that is only guessed from Poisson's ratio. No scattering of phonons was calculated, and it is often over twofold off."], "values": {"thermal conductivity of the lattice": 8.28}, "minus_measured": {"thermal conductivity of the lattice": -9.72}, "vCPU_hours": 0.022, "longest_run": "r²SCAN relaxation in a fixed cell for the elastic constants (2 atoms, 7×7×7 k-mesh, 3 steps): 10 s on 4 vCPUs (Intel Xeon)"}]}}